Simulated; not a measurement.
{"formula": "Ni2MnIn", "space_group": "Fm-3m", "property": "cell", "units": {"volume": "Å³ per atom", "a": "Å"}, "notes": ["The measured volume is a single paper's, mostly at room temperature, and other papers' can differ from it by 1 or 2%.", "A calculated cell leaves out zero-point and thermal expansion, unless its method names them.", "The starting structure is a measured one from the Crystallography Open Database, with 4 atoms in the primitive cell.", "Each ground state has the lowest of a few collinear magnetic orders, which needn't be the real crystal's.", "A method without structure_from relaxed the crystal itself. Its time sums all of its runs on this crystal, with any search of magnetic orders. A method with structure_from starts from that ground state, whose runs its time leaves out, and so does one with relaxed_again_from, which then relaxes the crystal by its own method. Runs on elements and free atoms, which many crystals share, are mostly left out too. Machines differ, so like runs' times can differ severalfold. K-points are counted before symmetry."], "measured": [{"quantity": "volume", "value": 14.01, "conditions": "at an unlisted temperature", "source": "Buschow et al., Journal of Magnetism and Magnetic Materials 38, 1, 1983; COD 1537968"}, {"quantity": "a", "value": 6.075, "conditions": "at an unlisted temperature", "source": "Buschow et al., Journal of Magnetism and Magnetic Materials 38, 1, 1983; COD 1537968"}], "calculated": {"learned potentials": [{"method": "MACE-MPA-0 (a learned potential that was trained on PBE), at its own relaxed structure and not DFT's", "program": "UPET 0.3.1; MACE 0.3.16; ASE 3.30", "calculation": "a look by learned potentials", "values": {"volume": 14.03}, "minus_measured": {"volume": 0.02}, "vCPU_hours": 0.31, "longest_run": "The learned potentials MACE-MPA-0, PET-MAD, PET-OMat and PET-OMATPES, relaxation in each (1 atom): 29 s on 4 vCPUs (AMD EPYC)", "time_is_shared_with": ["PET-OMATPES", "PET-OMat"]}, {"method": "PET-OMat (a learned potential that was trained on PBE), at its own relaxed structure and not DFT's", "program": "UPET 0.3.1; MACE 0.3.16; ASE 3.30", "calculation": "a look by learned potentials", "values": {"volume": 13.78}, "minus_measured": {"volume": -0.23}, "vCPU_hours": 0.31, "longest_run": "The learned potentials MACE-MPA-0, PET-MAD, PET-OMat and PET-OMATPES, relaxation in each (1 atom): 29 s on 4 vCPUs (AMD EPYC)", "time_is_shared_with": ["PET-OMATPES", "MACE-MPA-0"]}, {"method": "PET-OMATPES (a learned potential that was trained on r²SCAN), at its own relaxed structure and not DFT's", "program": "UPET 0.3.1; MACE 0.3.16; ASE 3.30", "calculation": "a look by learned potentials", "values": {"volume": 13.7}, "minus_measured": {"volume": -0.31}, "vCPU_hours": 0.31, "longest_run": "The learned potentials MACE-MPA-0, PET-MAD, PET-OMat and PET-OMATPES, relaxation in each (1 atom): 29 s on 4 vCPUs (AMD EPYC)", "time_is_shared_with": ["PET-OMat", "MACE-MPA-0"]}], "the local density approximation": [{"method": "LDA", "program": "our DFT code", "values": {"volume": 12.7, "a": 5.878}, "minus_measured": {"volume": -1.31, "a": -0.197}, "volume_above_measured_percent": -9.4, "magnetic_order": "ferromagnetic", "vCPU_hours": 0.18, "longest_run": "Our DFT code, LDA single point (16 atoms, 216 k-points, spin-polarised, light settings): 24 s on 4 vCPUs (Intel Xeon)"}], "GGAs": [{"method": "AM05", "program": "VASP 6.6.1", "values": {"volume": 13.2, "a": 5.955}, "minus_measured": {"volume": -0.81, "a": -0.12}, "volume_above_measured_percent": -5.8, "magnetic_order": "ferromagnetic"}, {"method": "BLYP", "program": "our DFT code", "values": {"volume": 14.63, "a": 6.163}, "minus_measured": {"volume": 0.62, "a": 0.088}, "volume_above_measured_percent": 4.4, "magnetic_order": "ferromagnetic", "vCPU_hours": 1.2, "longest_run": "Our DFT code, BLYP relaxation (8 atoms, 864 k-points, spin-polarised, 6 steps): 3.6 min on 16 vCPUs (AMD EPYC)"}, {"method": "PBE", "program": "VASP 6.6.1", "values": {"volume": 13.92, "a": 6.062}, "minus_measured": {"volume": -0.09, "a": -0.013}, "volume_above_measured_percent": -0.7, "magnetic_order": "ferromagnetic"}, {"method": "PBE", "program": "our DFT code", "values": {"volume": 13.91, "a": 6.06}, "minus_measured": {"volume": -0.1, "a": -0.015}, "volume_above_measured_percent": -0.7, "magnetic_order": "ferromagnetic", "vCPU_hours": 0.15, "longest_run": "Our DFT code, PBE relaxation (4 atoms, 16×16×16 k-mesh, spin-polarised, 5 steps): 17 s on 4 vCPUs (AMD EPYC)"}, {"method": "PBEsol", "program": "our DFT code", "values": {"volume": 13.21, "a": 5.957}, "minus_measured": {"volume": -0.8, "a": -0.118}, "volume_above_measured_percent": -5.7, "magnetic_order": "ferromagnetic", "vCPU_hours": 0.2, "longest_run": "Our DFT code, PBEsol single point (8 atoms, 864 k-points, spin-polarised): 20 s on 4 vCPUs (AMD EPYC)"}, {"method": "PBEsol", "program": "VASP 6.6.1", "values": {"volume": 13.22, "a": 5.959}, "minus_measured": {"volume": -0.79, "a": -0.116}, "volume_above_measured_percent": -5.6, "magnetic_order": "ferromagnetic"}, {"method": "revPBE", "program": "our DFT code", "values": {"volume": 14.26, "a": 6.11}, "minus_measured": {"volume": 0.25, "a": 0.035}, "volume_above_measured_percent": 1.7, "magnetic_order": "ferromagnetic", "vCPU_hours": 0.17, "longest_run": "Our DFT code, revPBE single point (16 atoms, 128 k-points, spin-polarised, light settings): 18 s on 4 vCPUs (AMD EPYC)"}, {"method": "RPBE", "program": "our DFT code", "values": {"volume": 14.39, "a": 6.129}, "minus_measured": {"volume": 0.38, "a": 0.054}, "volume_above_measured_percent": 2.7, "magnetic_order": "ferromagnetic", "vCPU_hours": 0.18, "longest_run": "Our DFT code, RPBE single point (16 atoms, 128 k-points, spin-polarised, light settings): 17 s on 4 vCPUs (Intel Xeon)"}], "GGAs with dispersion forces": [{"method": "BEEF-vdW", "program": "VASP 6.6.1", "values": {"volume": 14.28, "a": 6.113}, "minus_measured": {"volume": 0.27, "a": 0.038}, "volume_above_measured_percent": 1.9, "magnetic_order": "ferromagnetic"}, {"method": "optB86b-vdW", "program": "VASP 6.6.1", "values": {"volume": 13.53, "a": 6.005}, "minus_measured": {"volume": -0.48, "a": -0.07}, "volume_above_measured_percent": -3.4, "magnetic_order": "ferromagnetic"}, {"method": "optB88-vdW", "program": "VASP 6.6.1", "values": {"volume": 13.8, "a": 6.045}, "minus_measured": {"volume": -0.21, "a": -0.03}, "volume_above_measured_percent": -1.5, "magnetic_order": "ferromagnetic"}, {"method": "PBE+D3", "program": "our DFT code", "values": {"volume": 13.46, "a": 5.994}, "minus_measured": {"volume": -0.55, "a": -0.081}, "volume_above_measured_percent": -4.0, "magnetic_order": "ferromagnetic", "vCPU_hours": 0.21, "longest_run": "Our DFT code, PBE+D3 single point (16 atoms, 256 k-points, spin-polarised, light settings): 23 s on 4 vCPUs (Intel Xeon)"}, {"method": "rev-vdW-DF2", "program": "VASP 6.6.1", "values": {"volume": 13.59, "a": 6.013}, "minus_measured": {"volume": -0.42, "a": -0.062}, "volume_above_measured_percent": -3.0, "magnetic_order": "ferromagnetic"}, {"method": "revPBE+D3", "program": "our DFT code", "caution": "Some of these results are doubtful; see the notes after them.", "values": {"volume": 13.36, "a": 5.979}, "minus_measured": {"volume": -0.65, "a": -0.096}, "volume_above_measured_percent": -4.7, "magnetic_order": "ferromagnetic", "vCPU_hours": 0.28, "longest_run": "Our DFT code, revPBE+D3 single point (16 atoms, 216 k-points, spin-polarised, light settings): 28 s on 4 vCPUs (Intel Xeon)", "notes_on_the_results": {"notes": ["D3's coefficients change steeply with this crystal's size, which may have given it a false cell, energy, modulus or magnetic order."]}}, {"method": "rVV10", "program": "VASP 6.6.1", "values": {"volume": 14.05, "a": 6.081}, "minus_measured": {"volume": 0.04, "a": 0.006}, "volume_above_measured_percent": 0.3, "magnetic_order": "ferromagnetic"}, {"method": "vdW-DF-cx", "program": "VASP 6.6.1", "values": {"volume": 13.35, "a": 5.978}, "minus_measured": {"volume": -0.66, "a": -0.097}, "volume_above_measured_percent": -4.7, "magnetic_order": "ferromagnetic"}, {"method": "vdW-DF2", "program": "VASP 6.6.1", "values": {"volume": 15.06, "a": 6.223}, "minus_measured": {"volume": 1.05, "a": 0.148}, "volume_above_measured_percent": 7.5, "magnetic_order": "ferromagnetic"}, {"method": "vdW-DF3-opt2", "program": "VASP 6.6.1", "values": {"volume": 13.52, "a": 6.003}, "minus_measured": {"volume": -0.49, "a": -0.072}, "volume_above_measured_percent": -3.5, "magnetic_order": "ferromagnetic"}], "meta-GGAs": [{"method": "LAK", "program": "VASP 6.6.1", "values": {"volume": 14.61, "a": 6.16}, "minus_measured": {"volume": 0.6, "a": 0.085}, "volume_above_measured_percent": 4.3, "magnetic_order": "ferromagnetic"}, {"method": "MS2", "program": "VASP 6.6.1", "notes": ["In our tests on magnetic metals, MS2's runs in VASP on one structure settled in states up to 0.17 eV per atom apart."], "values": {"volume": 13.49, "a": 5.998}, "minus_measured": {"volume": -0.52, "a": -0.077}, "volume_above_measured_percent": -3.7, "magnetic_order": "ferromagnetic"}, {"method": "revTPSS", "program": "VASP 6.6.1", "values": {"volume": 13.22, "a": 5.959}, "minus_measured": {"volume": -0.79, "a": -0.116}, "volume_above_measured_percent": -5.6, "magnetic_order": "ferromagnetic"}, {"method": "r²SCAN", "program": "our DFT code", "values": {"volume": 13.68, "a": 6.027}, "minus_measured": {"volume": -0.33, "a": -0.048}, "volume_above_measured_percent": -2.4, "magnetic_order": "ferromagnetic", "vCPU_hours": 0.23, "longest_run": "Our DFT code, r²SCAN single point (16 atoms, 128 k-points, spin-polarised, light settings): 23 s on 4 vCPUs (AMD EPYC)"}, {"method": "r²SCAN", "program": "VASP 6.6.1", "values": {"volume": 13.71, "a": 6.031}, "minus_measured": {"volume": -0.3, "a": -0.044}, "volume_above_measured_percent": -2.2, "magnetic_order": "ferromagnetic"}, {"method": "r²SCAN", "program": "ABINIT 10.8.3", "values": {"volume": 13.75, "a": 6.037}, "minus_measured": {"volume": -0.26, "a": -0.038}, "volume_above_measured_percent": -1.9, "magnetic_order": "ferromagnetic"}, {"method": "r²SCAN+D3", "program": "our DFT code", "values": {"volume": 13.48, "a": 5.996}, "minus_measured": {"volume": -0.53, "a": -0.079}, "volume_above_measured_percent": -3.8, "magnetic_order": "ferromagnetic", "vCPU_hours": 0.29, "longest_run": "Our DFT code, r²SCAN+D3 single point (8 atoms, 864 k-points, spin-polarised): 22 s on 4 vCPUs (AMD EPYC)"}, {"method": "r²SCAN+D4", "program": "our DFT code", "values": {"volume": 13.57, "a": 6.01}, "minus_measured": {"volume": -0.44, "a": -0.065}, "volume_above_measured_percent": -3.2, "magnetic_order": "ferromagnetic", "vCPU_hours": 0.27, "longest_run": "Our DFT code, r²SCAN+D4 single point (16 atoms, 216 k-points, spin-polarised, light settings): 30 s on 4 vCPUs (Intel Xeon)"}, {"method": "r²SCAN+rVV10", "program": "our DFT code", "values": {"volume": 13.51, "a": 6.001}, "minus_measured": {"volume": -0.5, "a": -0.074}, "volume_above_measured_percent": -3.6, "magnetic_order": "ferromagnetic", "vCPU_hours": 0.3, "longest_run": "Our DFT code, r²SCAN+rVV10 single point (8 atoms, 432 k-points, spin-polarised, light settings): 19 s on 4 vCPUs (AMD EPYC)"}], "hybrid functionals": [{"method": "B3LYP", "program": "our DFT code", "values": {"volume": 14.54, "a": 6.15}, "minus_measured": {"volume": 0.53, "a": 0.075}, "volume_above_measured_percent": 3.8, "magnetic_order": "ferromagnetic, undecided", "vCPU_hours": 9.5, "longest_run": "Our DFT code, B3LYP relaxation (8 atoms, 256 k-points, spin-polarised, 6 steps): 12 min on 16 vCPUs (AMD EPYC)"}, {"method": "HSE06", "program": "our DFT code", "values": {"volume": 14.3, "a": 6.116}, "minus_measured": {"volume": 0.29, "a": 0.041}, "volume_above_measured_percent": 2.0, "magnetic_order": "ferromagnetic", "vCPU_hours": 6.5, "longest_run": "Our DFT code, HSE06 relaxation (8 atoms, 256 k-points, spin-polarised, 5 steps): 7.5 min on 16 vCPUs (AMD EPYC)"}, {"method": "HSE06+D3", "program": "our DFT code", "caution": "Some of these results are doubtful; see the notes after them.", "values": {"volume": 13.72, "a": 6.032}, "minus_measured": {"volume": -0.29, "a": -0.043}, "volume_above_measured_percent": -2.1, "magnetic_order": "ferromagnetic", "vCPU_hours": 7.7, "longest_run": "Our DFT code, HSE06+D3 relaxation (8 atoms, 256 k-points, spin-polarised, 4 steps): 12 min on 16 vCPUs (Intel Xeon)", "notes_on_the_results": {"notes": ["D3's coefficients change steeply with this crystal's size, which may have given it a false cell, energy, modulus or magnetic order."]}}, {"method": "HSEsol", "program": "our DFT code", "values": {"volume": 13.78, "a": 6.041}, "minus_measured": {"volume": -0.23, "a": -0.034}, "volume_above_measured_percent": -1.7, "magnetic_order": "ferromagnetic", "vCPU_hours": 5.4, "longest_run": "Our DFT code, HSEsol relaxation (8 atoms, 256 k-points, spin-polarised, 4 steps): 7.8 min on 16 vCPUs (AMD EPYC)"}, {"method": "PBE0", "program": "our DFT code", "values": {"volume": 14.27, "a": 6.112}, "minus_measured": {"volume": 0.26, "a": 0.037}, "volume_above_measured_percent": 1.9, "magnetic_order": "ferromagnetic", "vCPU_hours": 11, "longest_run": "Our DFT code, PBE0 relaxation (8 atoms, 256 k-points, spin-polarised, 5 steps): 13 min on 16 vCPUs (AMD EPYC)"}, {"method": "r²SCAN0", "program": "our DFT code", "values": {"volume": 14.14, "a": 6.093}, "minus_measured": {"volume": 0.13, "a": 0.018}, "volume_above_measured_percent": 0.9, "magnetic_order": "ferromagnetic", "vCPU_hours": 9.1, "longest_run": "Our DFT code, r²SCAN0 relaxation (8 atoms, 256 k-points, spin-polarised, 5 steps): 14 min on 16 vCPUs (AMD EPYC)"}, {"method": "r²SCANh", "program": "our DFT code", "values": {"volume": 14.04, "a": 6.079}, "minus_measured": {"volume": 0.03, "a": 0.004}, "volume_above_measured_percent": 0.2, "magnetic_order": "ferromagnetic", "vCPU_hours": 9.2, "longest_run": "Our DFT code, r²SCANh relaxation (8 atoms, 256 k-points, spin-polarised, 4 steps): 17 min on 16 vCPUs (Intel Xeon)"}]}, "without_a_value": [{"methods": ["PBE+U in our DFT code"], "why": "Our set-up doesn't run it: PBE+U's Hubbard U and elements' energies were fitted to oxides, and don't hold in an alloy."}, {"methods": ["SCAN in VASP"], "why": "Our set-up doesn't run it."}, {"methods": ["r²SCAN-L in VASP"], "why": "Our set-up doesn't run it."}, {"methods": ["OFR2 in VASP"], "why": "Our set-up doesn't run it."}]}